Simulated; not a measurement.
{"formula": "ZrCo", "space_group": "Pm-3m", "property": "cell", "units": {"volume": "Å³ per atom", "a": "Å"}, "notes": ["The measured volume is a single paper's, mostly at room temperature, and other papers' can differ from it by 1 or 2%.", "A calculated cell leaves out zero-point and thermal expansion, unless its method names them.", "The starting structure is a measured one from the Crystallography Open Database, with 2 atoms in the primitive cell.", "Each ground state has the lowest of a few collinear magnetic orders, which needn't be the real crystal's.", "A method without structure_from relaxed the crystal itself. Its time sums all of its runs on this crystal, with any search of magnetic orders. A method with structure_from starts from that ground state, whose runs its time leaves out, and so does one with relaxed_again_from, which then relaxes the crystal by its own method. Runs on elements and free atoms, which many crystals share, are mostly left out too. Machines differ, so like runs' times can differ severalfold. K-points are counted before symmetry."], "measured": [{"quantity": "volume", "value": 16.29, "conditions": "at an unlisted temperature", "source": "Vestnik Moskovskogo Universiteta, Khimiya 23, 35, 1968; COD 1524036"}, {"quantity": "a", "value": 3.194, "conditions": "at an unlisted temperature", "source": "Vestnik Moskovskogo Universiteta, Khimiya 23, 35, 1968; COD 1524036"}], "calculated": {"learned potentials": [{"method": "MACE-MPA-0 (a learned potential that was trained on PBE), at its own relaxed structure and not DFT's", "program": "UPET 0.3.1; MACE 0.3.16; ASE 3.30", "calculation": "a look by learned potentials", "values": {"volume": 16.28}, "minus_measured": {"volume": -0.01}, "vCPU_hours": 0.29, "longest_run": "The learned potentials MACE-MPA-0, PET-MAD, PET-OMat and PET-OMATPES, relaxation in each (34 atoms): 29 s on 4 vCPUs (AMD EPYC)", "time_is_shared_with": ["PET-OMATPES", "PET-OMat"]}, {"method": "PET-OMat (a learned potential that was trained on PBE), at its own relaxed structure and not DFT's", "program": "UPET 0.3.1; MACE 0.3.16; ASE 3.30", "calculation": "a look by learned potentials", "values": {"volume": 16.28}, "minus_measured": {"volume": -0.01}, "vCPU_hours": 0.29, "longest_run": "The learned potentials MACE-MPA-0, PET-MAD, PET-OMat and PET-OMATPES, relaxation in each (34 atoms): 29 s on 4 vCPUs (AMD EPYC)", "time_is_shared_with": ["PET-OMATPES", "MACE-MPA-0"]}, {"method": "PET-OMATPES (a learned potential that was trained on r²SCAN), at its own relaxed structure and not DFT's", "program": "UPET 0.3.1; MACE 0.3.16; ASE 3.30", "calculation": "a look by learned potentials", "values": {"volume": 16.51}, "minus_measured": {"volume": 0.22}, "vCPU_hours": 0.29, "longest_run": "The learned potentials MACE-MPA-0, PET-MAD, PET-OMat and PET-OMATPES, relaxation in each (34 atoms): 29 s on 4 vCPUs (AMD EPYC)", "time_is_shared_with": ["PET-OMat", "MACE-MPA-0"]}], "the local density approximation": [{"method": "LDA", "program": "our DFT code", "values": {"volume": 14.97, "a": 3.105}, "minus_measured": {"volume": -1.32, "a": -0.089}, "volume_above_measured_percent": -8.1, "magnetic_order": "none", "vCPU_hours": 0.069, "longest_run": "Our DFT code, LDA single point (4 atoms, 1,024 k-points, spin-polarised, light settings): 17 s on 4 vCPUs (AMD EPYC)"}], "GGAs": [{"method": "AM05", "program": "VASP 6.6.1", "values": {"volume": 15.39, "a": 3.134}, "minus_measured": {"volume": -0.9, "a": -0.06}, "volume_above_measured_percent": -5.5, "magnetic_order": "none"}, {"method": "BLYP", "program": "our DFT code", "values": {"volume": 16.91, "a": 3.234}, "minus_measured": {"volume": 0.62, "a": 0.04}, "volume_above_measured_percent": 3.8, "magnetic_order": "ferromagnetic", "vCPU_hours": 0.14, "longest_run": "Our DFT code, BLYP relaxation (2 atoms, 6,912 k-points, spin-polarised, 4 steps): 20 s on 4 vCPUs (AMD EPYC)"}, {"method": "PBE", "program": "VASP 6.6.1", "values": {"volume": 16.31, "a": 3.195}, "minus_measured": {"volume": 0.02, "a": 0.001}, "volume_above_measured_percent": 0.1, "magnetic_order": "antiferromagnetic, undecided"}, {"method": "PBE", "program": "our DFT code", "values": {"volume": 16.3, "a": 3.195}, "minus_measured": {"volume": 0.01, "a": 0.001}, "volume_above_measured_percent": 0.1, "magnetic_order": "antiferromagnetic, undecided", "vCPU_hours": 0.33, "longest_run": "Our DFT code, PBE relaxation (8 atoms, 256 k-points, spin-polarised, 7 steps): 56 s on 4 vCPUs (AMD EPYC)"}, {"method": "PBEsol", "program": "our DFT code", "values": {"volume": 15.43, "a": 3.137}, "minus_measured": {"volume": -0.86, "a": -0.057}, "volume_above_measured_percent": -5.3, "magnetic_order": "ferromagnetic, undecided", "vCPU_hours": 0.45, "longest_run": "Our DFT code, PBEsol single point (4 atoms, 1,024 k-points, spin-polarised, light settings): 78 s on 4 vCPUs (AMD EPYC)"}, {"method": "PBEsol", "program": "VASP 6.6.1", "values": {"volume": 15.49, "a": 3.14}, "minus_measured": {"volume": -0.8, "a": -0.054}, "volume_above_measured_percent": -4.9, "magnetic_order": "none"}, {"method": "revPBE", "program": "our DFT code", "values": {"volume": 16.63, "a": 3.216}, "minus_measured": {"volume": 0.34, "a": 0.022}, "volume_above_measured_percent": 2.1, "magnetic_order": "ferromagnetic, undecided", "vCPU_hours": 0.36, "longest_run": "Our DFT code, revPBE relaxation (8 atoms, 256 k-points, spin-polarised, 9 steps): 69 s on 4 vCPUs (AMD EPYC)"}, {"method": "RPBE", "program": "our DFT code", "values": {"volume": 16.76, "a": 3.224}, "minus_measured": {"volume": 0.47, "a": 0.03}, "volume_above_measured_percent": 2.8, "magnetic_order": "ferromagnetic, undecided", "vCPU_hours": 0.27, "longest_run": "Our DFT code, RPBE relaxation (8 atoms, 256 k-points, spin-polarised, 9 steps): 72 s on 4 vCPUs (AMD EPYC)"}], "GGAs with dispersion forces": [{"method": "BEEF-vdW", "program": "VASP 6.6.1", "values": {"volume": 16.52, "a": 3.209}, "minus_measured": {"volume": 0.23, "a": 0.015}, "volume_above_measured_percent": 1.4, "magnetic_order": "ferromagnetic, undecided"}, {"method": "optB86b-vdW", "program": "VASP 6.6.1", "values": {"volume": 15.85, "a": 3.165}, "minus_measured": {"volume": -0.44, "a": -0.029}, "volume_above_measured_percent": -2.7, "magnetic_order": "ferromagnetic, undecided"}, {"method": "PBE+D3", "program": "our DFT code", "values": {"volume": 15.72, "a": 3.156}, "minus_measured": {"volume": -0.57, "a": -0.038}, "volume_above_measured_percent": -3.5, "magnetic_order": "antiferromagnetic, undecided", "vCPU_hours": 0.6, "longest_run": "Our DFT code, PBE+D3 relaxation (8 atoms, 288 k-points, spin-polarised, 7 steps): 67 s on 4 vCPUs (AMD EPYC)"}, {"method": "rev-vdW-DF2", "program": "VASP 6.6.1", "values": {"volume": 15.82, "a": 3.163}, "minus_measured": {"volume": -0.47, "a": -0.031}, "volume_above_measured_percent": -2.9, "magnetic_order": "antiferromagnetic, undecided"}, {"method": "revPBE+D3", "program": "our DFT code", "values": {"volume": 15.52, "a": 3.143}, "minus_measured": {"volume": -0.77, "a": -0.051}, "volume_above_measured_percent": -4.7, "magnetic_order": "antiferromagnetic, undecided", "vCPU_hours": 0.53, "longest_run": "Our DFT code, revPBE+D3 relaxation (8 atoms, 288 k-points, spin-polarised, 5 steps): 52 s on 4 vCPUs (AMD EPYC)"}, {"method": "rVV10", "program": "VASP 6.6.1", "values": {"volume": 16.56, "a": 3.211}, "minus_measured": {"volume": 0.27, "a": 0.017}, "volume_above_measured_percent": 1.6, "magnetic_order": "antiferromagnetic, undecided"}, {"method": "vdW-DF-cx", "program": "VASP 6.6.1", "values": {"volume": 15.5, "a": 3.141}, "minus_measured": {"volume": -0.79, "a": -0.053}, "volume_above_measured_percent": -4.9, "magnetic_order": "none"}, {"method": "vdW-DF2", "program": "VASP 6.6.1", "values": {"volume": 17.31, "a": 3.259}, "minus_measured": {"volume": 1.02, "a": 0.065}, "volume_above_measured_percent": 6.3, "magnetic_order": "antiferromagnetic, undecided"}, {"method": "vdW-DF3-opt2", "program": "VASP 6.6.1", "values": {"volume": 15.74, "a": 3.157}, "minus_measured": {"volume": -0.55, "a": -0.037}, "volume_above_measured_percent": -3.4, "magnetic_order": "antiferromagnetic, undecided"}], "meta-GGAs": [{"method": "LAK", "program": "VASP 6.6.1", "values": {"volume": 17.68, "a": 3.282}, "minus_measured": {"volume": 1.39, "a": 0.088}, "volume_above_measured_percent": 8.5, "magnetic_order": "ferromagnetic"}, {"method": "MS2", "program": "VASP 6.6.1", "notes": ["In our tests on magnetic metals, MS2's runs in VASP on one structure settled in states up to 0.17 eV per atom apart."], "values": {"volume": 16.34, "a": 3.197}, "minus_measured": {"volume": 0.05, "a": 0.003}, "volume_above_measured_percent": 0.3, "magnetic_order": "ferromagnetic"}, {"method": "revTPSS", "program": "VASP 6.6.1", "values": {"volume": 15.9, "a": 3.168}, "minus_measured": {"volume": -0.39, "a": -0.026}, "volume_above_measured_percent": -2.4, "magnetic_order": "ferromagnetic"}, {"method": "r²SCAN", "program": "our DFT code", "values": {"volume": 16.53, "a": 3.209}, "minus_measured": {"volume": 0.24, "a": 0.015}, "volume_above_measured_percent": 1.4, "magnetic_order": "ferromagnetic", "vCPU_hours": 0.85, "longest_run": "Our DFT code, r²SCAN relaxation (4 atoms, 3,150 k-points, spin-polarised, 5 steps): 84 s on 16 vCPUs (Intel Xeon)"}, {"method": "r²SCAN", "program": "VASP 6.6.1", "values": {"volume": 16.53, "a": 3.21}, "minus_measured": {"volume": 0.24, "a": 0.016}, "volume_above_measured_percent": 1.5, "magnetic_order": "ferromagnetic"}, {"method": "r²SCAN+D3", "program": "our DFT code", "values": {"volume": 16.25, "a": 3.191}, "minus_measured": {"volume": -0.04, "a": -0.003}, "volume_above_measured_percent": -0.3, "magnetic_order": "ferromagnetic", "vCPU_hours": 0.45, "longest_run": "Our DFT code, r²SCAN+D3 relaxation (2 atoms, 6,912 k-points, spin-polarised, 4 steps): 34 s on 4 vCPUs (AMD EPYC)"}, {"method": "r²SCAN+D4", "program": "our DFT code", "values": {"volume": 16.43, "a": 3.203}, "minus_measured": {"volume": 0.14, "a": 0.009}, "volume_above_measured_percent": 0.8, "magnetic_order": "ferromagnetic", "vCPU_hours": 0.48, "longest_run": "Our DFT code, r²SCAN+D4 relaxation (2 atoms, 6,912 k-points, spin-polarised, 4 steps): 29 s on 4 vCPUs (AMD EPYC)"}, {"method": "r²SCAN+rVV10", "program": "our DFT code", "values": {"volume": 16.36, "a": 3.198}, "minus_measured": {"volume": 0.07, "a": 0.004}, "volume_above_measured_percent": 0.4, "magnetic_order": "ferromagnetic", "vCPU_hours": 0.5, "longest_run": "Our DFT code, r²SCAN+rVV10 relaxation (2 atoms, 2,916 k-points, spin-polarised, 5 steps): 28 s on 4 vCPUs (AMD EPYC)"}], "hybrid functionals": [{"method": "B3LYP", "program": "our DFT code", "values": {"volume": 17.32, "a": 3.26}, "minus_measured": {"volume": 1.03, "a": 0.066}, "volume_above_measured_percent": 6.3, "magnetic_order": "ferromagnetic, undecided", "vCPU_hours": 23, "longest_run": "Our DFT code, B3LYP relaxation (8 atoms, 432 k-points, spin-polarised, 6 steps): 24 min on 32 vCPUs (Intel Xeon)"}, {"method": "HSE06", "program": "our DFT code", "values": {"volume": 17.04, "a": 3.242}, "minus_measured": {"volume": 0.75, "a": 0.048}, "volume_above_measured_percent": 4.6, "magnetic_order": "ferromagnetic, undecided", "vCPU_hours": 22, "longest_run": "Our DFT code, HSE06 relaxation (8 atoms, 432 k-points, spin-polarised, 7 steps): 22 min on 32 vCPUs (Intel Xeon)"}, {"method": "HSE06+D3", "program": "our DFT code", "values": {"volume": 16.19, "a": 3.188}, "minus_measured": {"volume": -0.1, "a": -0.006}, "volume_above_measured_percent": -0.6, "magnetic_order": "ferromagnetic, undecided", "vCPU_hours": 14, "longest_run": "Our DFT code, HSE06+D3 relaxation (8 atoms, 432 k-points, spin-polarised, 6 steps): 12 min on 32 vCPUs (AMD EPYC)"}, {"method": "HSEsol", "program": "our DFT code", "values": {"volume": 16.48, "a": 3.206}, "minus_measured": {"volume": 0.19, "a": 0.012}, "volume_above_measured_percent": 1.1, "magnetic_order": "ferromagnetic, undecided", "vCPU_hours": 13, "longest_run": "Our DFT code, HSEsol relaxation (8 atoms, 432 k-points, spin-polarised, 4 steps): 10 min on 32 vCPUs (Intel Xeon)"}, {"method": "PBE0", "program": "our DFT code", "values": {"volume": 17.06, "a": 3.243}, "minus_measured": {"volume": 0.77, "a": 0.049}, "volume_above_measured_percent": 4.7, "magnetic_order": "ferromagnetic", "vCPU_hours": 24, "longest_run": "Our DFT code, PBE0 relaxation (8 atoms, 432 k-points, spin-polarised, 6 steps): 20 min on 32 vCPUs (Intel Xeon)"}, {"method": "r²SCAN0", "program": "our DFT code", "values": {"volume": 17.21, "a": 3.253}, "minus_measured": {"volume": 0.92, "a": 0.059}, "volume_above_measured_percent": 5.7, "magnetic_order": "ferromagnetic", "vCPU_hours": 26, "longest_run": "Our DFT code, r²SCAN0 relaxation (8 atoms, 432 k-points, spin-polarised, 7 steps): 24 min on 32 vCPUs (Intel Xeon)"}, {"method": "r²SCANh", "program": "our DFT code", "values": {"volume": 16.86, "a": 3.231}, "minus_measured": {"volume": 0.57, "a": 0.037}, "volume_above_measured_percent": 3.5, "magnetic_order": "ferromagnetic, undecided", "vCPU_hours": 14, "longest_run": "Our DFT code, r²SCANh relaxation (8 atoms, 432 k-points, spin-polarised, 6 steps): 15 min on 32 vCPUs (Intel Xeon)"}]}, "without_a_value": [{"methods": ["PBE+U in our DFT code"], "why": "Our set-up doesn't run it: PBE+U's Hubbard U and elements' energies were fitted to oxides, and don't hold in an alloy."}, {"methods": ["SCAN in VASP"], "why": "Our set-up doesn't run it."}, {"methods": ["r²SCAN-L in VASP", "OFR2 in VASP"], "why": "It gave no result. The electrons did not reach self-consistency."}]}